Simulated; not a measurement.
{"formula": "SmRh2", "space_group": "Fd-3m", "property": "magnetic order and moments", "units": {}, "notes": ["A real order can be non-collinear, or repeat over a longer distance than any of the few arrangements that are calculated.", "The measured volume is a single paper's, mostly at room temperature, and other papers' can differ from it by 1 or 2%.", "The starting structure is a measured one from the Crystallography Open Database, with 6 atoms in the primitive cell.", "Our PAW files hold the 4f electrons of Sm in the core, as those of a trivalent ion, so its 4f moments and levels are left out unless a method treats that shell by name.", "A method without structure_from relaxed the crystal itself. Its time sums all of its runs on this crystal, with any search of magnetic orders. A method with structure_from starts from that ground state, whose runs its time leaves out, and so does one with relaxed_again_from, which then relaxes the crystal by its own method. Runs on elements and free atoms, which many crystals share, are mostly left out too. Machines differ, so like runs' times can differ severalfold. K-points are counted before symmetry."], "measured": [{"quantity": "magnetic order", "value": "ferromagnetic", "conditions": "at 2 K, by magnetisation measurements, on a polycrystal", "source": "Meena et al., arXiv:2612.05611, 2026", "remark": "The calculation holds the 4f electrons of Sm in the core, and so leaves out their moments."}], "calculated": {"the local density approximation": [{"method": "LDA, among collinear orders", "program": "our DFT code", "values": {"magnetic order": "none"}, "volume_above_measured_percent": -4.1, "vCPU_hours": 0.043, "longest_run": "Our DFT code, LDA relaxation (6 atoms, 7×7×7 k-mesh, 5 steps): 8 s on 4 vCPUs (AMD EPYC)"}], "GGAs": [{"method": "AM05, among collinear orders", "program": "VASP 6.6.1", "values": {"magnetic order": "none"}, "volume_above_measured_percent": -2.0}, {"method": "BLYP, among collinear orders", "program": "our DFT code", "values": {"magnetic order": "none"}, "volume_above_measured_percent": 8.1, "vCPU_hours": 0.048, "longest_run": "Our DFT code, BLYP relaxation (6 atoms, 7×7×7 k-mesh, 7 steps): 12 s on 4 vCPUs (AMD EPYC)"}, {"method": "PBE, among collinear orders", "program": "VASP 6.6.1", "values": {"magnetic order": "none"}, "volume_above_measured_percent": 2.8}, {"method": "PBE, among collinear orders", "program": "our DFT code", "values": {"magnetic order": "none"}, "volume_above_measured_percent": 2.8, "vCPU_hours": 0.044, "longest_run": "Our DFT code, PBE relaxation (6 atoms, 7×7×7 k-mesh, 5 steps): 9 s on 4 vCPUs (AMD EPYC)"}, {"method": "PBEsol, among collinear orders", "program": "our DFT code", "values": {"magnetic order": "none"}, "volume_above_measured_percent": -1.7, "vCPU_hours": 0.038, "longest_run": "Our DFT code, PBEsol relaxation (6 atoms, 7×7×7 k-mesh, 5 steps): 6 s on 4 vCPUs (AMD EPYC)"}, {"method": "PBEsol, among collinear orders", "program": "VASP 6.6.1", "values": {"magnetic order": "none"}, "volume_above_measured_percent": -1.7}, {"method": "revPBE, among collinear orders", "program": "our DFT code", "values": {"magnetic order": "none"}, "volume_above_measured_percent": 4.6, "vCPU_hours": 0.044, "longest_run": "Our DFT code, revPBE relaxation (6 atoms, 7×7×7 k-mesh, 5 steps): 8 s on 4 vCPUs (AMD EPYC)"}, {"method": "RPBE, among collinear orders", "program": "our DFT code", "values": {"magnetic order": "none"}, "volume_above_measured_percent": 5.3, "vCPU_hours": 0.046, "longest_run": "Our DFT code, RPBE relaxation (6 atoms, 7×7×7 k-mesh, 5 steps): 8 s on 4 vCPUs (AMD EPYC)"}], "GGAs with dispersion forces": [{"method": "BEEF-vdW, among collinear orders", "program": "VASP 6.6.1", "values": {"magnetic order": "none"}, "volume_above_measured_percent": 4.5}, {"method": "optB86b-vdW, among collinear orders", "program": "VASP 6.6.1", "values": {"magnetic order": "none"}, "volume_above_measured_percent": 0.3}, {"method": "optB88-vdW, among collinear orders", "program": "VASP 6.6.1", "values": {"magnetic order": "none"}, "volume_above_measured_percent": 2.2}, {"method": "PBE+D3, among collinear orders", "program": "our DFT code", "values": {"magnetic order": "none"}, "volume_above_measured_percent": -0.6, "vCPU_hours": 0.044, "longest_run": "Our DFT code, PBE+D3 relaxation (6 atoms, 7×7×7 k-mesh, 5 steps): 9 s on 4 vCPUs (AMD EPYC)"}, {"method": "rev-vdW-DF2, among collinear orders", "program": "VASP 6.6.1", "values": {"magnetic order": "none"}, "volume_above_measured_percent": 0.6}, {"method": "revPBE+D3, among collinear orders", "program": "our DFT code", "values": {"magnetic order": "none"}, "volume_above_measured_percent": -1.8, "vCPU_hours": 0.047, "longest_run": "Our DFT code, revPBE+D3 relaxation (6 atoms, 7×7×7 k-mesh, 5 steps): 9 s on 4 vCPUs (AMD EPYC)"}, {"method": "rVV10, among collinear orders", "program": "VASP 6.6.1", "values": {"magnetic order": "none"}, "volume_above_measured_percent": 5.5}, {"method": "vdW-DF-cx, among collinear orders", "program": "VASP 6.6.1", "values": {"magnetic order": "none"}, "volume_above_measured_percent": -1.2}, {"method": "vdW-DF2, among collinear orders", "program": "VASP 6.6.1", "values": {"magnetic order": "none"}, "volume_above_measured_percent": 11.6}, {"method": "vdW-DF3-opt2, among collinear orders", "program": "VASP 6.6.1", "values": {"magnetic order": "none"}, "volume_above_measured_percent": 0.2}], "meta-GGAs": [{"method": "LAK, among collinear orders", "program": "VASP 6.6.1", "values": {"magnetic order": "none"}, "volume_above_measured_percent": 6.3}, {"method": "MS2, among collinear orders", "program": "VASP 6.6.1", "values": {"magnetic order": "none"}, "volume_above_measured_percent": -1.5}, {"method": "OFR2, among collinear orders", "program": "VASP 6.6.1", "values": {"magnetic order": "none"}, "volume_above_measured_percent": -1.0}, {"method": "revTPSS, among collinear orders", "program": "VASP 6.6.1", "values": {"magnetic order": "none"}, "volume_above_measured_percent": -1.1}, {"method": "r²SCAN+D3, among collinear orders", "program": "our DFT code", "values": {"magnetic order": "none"}, "volume_above_measured_percent": -1.0, "vCPU_hours": 0.063, "longest_run": "Our DFT code, r²SCAN+D3 single point with band energies (6 atoms, 432 k-points, bands at 83 k-points): 12 s on 4 vCPUs (AMD EPYC)"}, {"method": "r²SCAN+D4, among collinear orders", "program": "our DFT code", "values": {"magnetic order": "none"}, "volume_above_measured_percent": -0.4, "vCPU_hours": 0.052, "longest_run": "Our DFT code, r²SCAN+D4 relaxation (6 atoms, 7×7×7 k-mesh, 5 steps): 7 s on 4 vCPUs (AMD EPYC)"}, {"method": "r²SCAN+rVV10, among collinear orders", "program": "our DFT code", "values": {"magnetic order": "none"}, "volume_above_measured_percent": -0.7, "vCPU_hours": 0.061, "longest_run": "Our DFT code, r²SCAN+rVV10 single point with band energies (6 atoms, 432 k-points, bands at 83 k-points): 13 s on 4 vCPUs (AMD EPYC)"}, {"method": "r²SCAN, among collinear orders", "program": "our DFT code", "values": {"magnetic order": "none"}, "volume_above_measured_percent": 0.6, "vCPU_hours": 0.058, "longest_run": "Our DFT code, r²SCAN single point with band energies (6 atoms, 432 k-points, bands at 72 k-points): 10 s on 4 vCPUs (AMD EPYC)"}, {"method": "r²SCAN, among collinear orders", "program": "VASP 6.6.1", "values": {"magnetic order": "none"}, "volume_above_measured_percent": 0.7}, {"method": "r²SCAN-L, among collinear orders", "program": "VASP 6.6.1", "values": {"magnetic order": "none"}, "volume_above_measured_percent": 2.6}, {"method": "SCAN, among collinear orders", "program": "VASP 6.6.1", "values": {"magnetic order": "none"}, "volume_above_measured_percent": -1.0}], "hybrid functionals": [{"method": "B3LYP, among a few collinear orders from r²SCAN's search", "program": "our DFT code", "qualified_as": {"magnetic order": "undecided"}, "values": {"magnetic order": "none"}, "volume_above_measured_percent": 4.3, "vCPU_hours": 8.4, "longest_run": "Our DFT code, B3LYP relaxation (6 atoms, 5×5×5 k-mesh, spin-polarised, 5 steps): 6.6 min on 16 vCPUs (AMD EPYC)"}, {"method": "HSE06+D3, among a few collinear orders from r²SCAN's search", "program": "our DFT code", "values": {"magnetic order": "none"}, "volume_above_measured_percent": -5.0, "vCPU_hours": 1.2, "longest_run": "Our DFT code, HSE06+D3 relaxation (6 atoms, 5×5×5 k-mesh, 5 steps): 2.0 min on 16 vCPUs (AMD EPYC)"}, {"method": "HSE06, among a few collinear orders from r²SCAN's search", "program": "our DFT code", "values": {"magnetic order": "none"}, "volume_above_measured_percent": -0.5, "vCPU_hours": 0.9, "longest_run": "Our DFT code, HSE06 relaxation (6 atoms, 5×5×5 k-mesh, 4 steps): 69 s on 16 vCPUs (AMD EPYC)"}, {"method": "HSEsol, among a few collinear orders from r²SCAN's search", "program": "our DFT code", "values": {"magnetic order": "none"}, "volume_above_measured_percent": -3.2, "vCPU_hours": 1.0, "longest_run": "Our DFT code, HSEsol relaxation (6 atoms, 5×5×5 k-mesh, 5 steps): 1.7 min on 16 vCPUs (AMD EPYC)"}, {"method": "PBE0, among a few collinear orders from r²SCAN's search", "program": "our DFT code", "values": {"magnetic order": "none"}, "volume_above_measured_percent": -0.4, "vCPU_hours": 1.5, "longest_run": "Our DFT code, PBE0 relaxation (6 atoms, 5×5×5 k-mesh, 4 steps): 2.5 min on 16 vCPUs (AMD EPYC)"}, {"method": "r²SCAN0, among a few collinear orders from r²SCAN's search", "program": "our DFT code", "values": {"magnetic order": "none"}, "volume_above_measured_percent": -1.6, "vCPU_hours": 1.4, "longest_run": "Our DFT code, r²SCAN0 relaxation (6 atoms, 5×5×5 k-mesh, 5 steps): 1.9 min on 16 vCPUs (Intel Xeon)"}, {"method": "r²SCANh, among a few collinear orders from r²SCAN's search", "program": "our DFT code", "values": {"magnetic order": "none"}, "volume_above_measured_percent": -0.3, "vCPU_hours": 0.98, "longest_run": "Our DFT code, r²SCANh relaxation (6 atoms, 5×5×5 k-mesh, 4 steps): 84 s on 16 vCPUs (AMD EPYC)"}]}, "without_a_value": [{"methods": ["HSE06 in VASP"], "why": "Our set-up doesn't run it."}, {"methods": ["r²SCAN in ABINIT"], "why": "Our set-up doesn't run it."}]}